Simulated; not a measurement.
{"formula": "Sb2Te3", "space_group": "R-3m", "property": "thermal expansion", "units": {}, "notes": ["The starting structure is a measured one from the Crystallography Open Database, with 5 atoms in the primitive cell.", "A method without structure_from relaxed the crystal itself. Its time sums all of its runs on this crystal, with any search of magnetic orders. A method with structure_from starts from that ground state, whose runs its time leaves out, and so does one with relaxed_again_from, which then relaxes the crystal by its own method. Runs on elements and free atoms, which many crystals share, are mostly left out too. Machines differ, so like runs' times can differ severalfold. K-points are counted before symmetry."], "measured": [{"quantity": "Grüneisen parameter", "value": 1.7, "conditions": "at 295 K, from expansion, compressibility and heat capacity, on a powder", "source": "Bessas et al., Physical Review B, 2012"}], "calculated": {"meta-GGAs": [{"method": "r²SCAN+rVV10, quasi-harmonic to first order, at 300 K", "program": "The DFT code; the learned potential PET-OMAD; the learned potential PET-MAD; the learned potential PET-OMat", "structure_from": "r²SCAN+rVV10", "calculation": "quasi-harmonic phonons", "notes": ["Learned potentials only chose its wavevectors and screened its stability."], "values": {"Grüneisen parameter": 1.02}, "minus_measured": {"Grüneisen parameter": -0.68}, "vCPU_hours": 30, "longest_run": "r²SCAN+rVV10 single point (20 atoms, 48 k-points): 3.6 min on 16 vCPUs (Intel Xeon)"}]}, "without_a_value": [{"methods": ["quasi-harmonic phonons (functional: PBEsol)"], "why": "Our set-up doesn't run it: A crystal of layers, chains or molecules needs r2SCAN for its expansion, since that comes with the dispersion that holds them together."}, {"methods": ["quasi-harmonic phonons in a learned potential (potential: PET-MAD)", "quasi-harmonic phonons in a learned potential (potential: PET-OMAD)", "quasi-harmonic phonons in a learned potential (potential: PET-OMat)"], "why": "Our set-up doesn't run it: These potentials have no dispersion, so they give no expansion for a crystal of layers, chains or molecules."}]}